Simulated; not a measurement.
{"formula": "NbFeSb", "space_group": "F-43m", "property": "thermal conductivity of the lattice", "units": {"thermal conductivity of the lattice": "W/(m K)"}, "notes": ["Defects scatter too, so a real sample's value tends to lie below a perfect crystal's.", "The starting structure is a calculated one from the Materials Project, with 3 atoms in the primitive cell.", "A method without structure_from relaxed the crystal itself. Its time sums all of its runs on this crystal, with any search of magnetic orders. A method with structure_from starts from that ground state, whose runs its time leaves out, and so does one with relaxed_again_from, which then relaxes the crystal by its own method. Runs on elements and free atoms, which many crystals share, are mostly left out too. Machines differ, so like runs' times can differ severalfold. K-points are counted before symmetry."], "measured": [{"quantity": "thermal conductivity of the lattice", "value": 17, "conditions": "roughly, at room temperature", "source": "quoted by Zhu et al., Nature Communications, 2018"}], "calculated": {"other methods": [{"method": "Slack's formula on r²SCAN's elastic constants, at 300 K", "program": "dft", "structure_from": "r²SCAN", "calculation": "Christoffel's equation for sound", "notes": ["This is Slack's formula, with a Grüneisen parameter that is only guessed from Poisson's ratio. No scattering of phonons was calculated, and it is often over twofold off."], "values": {"thermal conductivity of the lattice": 28.0}, "minus_measured": {"thermal conductivity of the lattice": 11.0}, "vCPU_hours": 0.034, "longest_run": "r²SCAN relaxation in a fixed cell for the elastic constants (3 atoms, 1,024 k-points, 3 steps): 16 s on 4 vCPUs (AMD EPYC)"}]}}